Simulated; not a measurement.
{"formula": "NdPt2", "space_group": "Fd-3m", "property": "formation and cohesive energy", "units": {"formation energy": "eV per atom", "cohesive energy": "eV per atom"}, "notes": ["A measured enthalpy of formation is usually for about 298 K, and from the elements in their standard states. It includes zero-point motion and the heat that the compound and its elements take up from 0 K, which a calculated formation energy leaves out.", "The measured volume is a single paper's, mostly at room temperature, and other papers' can differ from it by 1 or 2%.", "The starting structure is a measured one from the Crystallography Open Database, with 6 atoms in the primitive cell.", "Our PAW files hold the 4f electrons of Nd in the core, as those of a trivalent ion, so its 4f moments and levels are left out unless a method treats that shell by name.", "A method without structure_from relaxed the crystal itself. Its time sums all of its runs on this crystal, with any search of magnetic orders. A method with structure_from starts from that ground state, whose runs its time leaves out, and so does one with relaxed_again_from, which then relaxes the crystal by its own method. Runs on elements and free atoms, which many crystals share, are mostly left out too. Machines differ, so like runs' times can differ severalfold. K-points are counted before symmetry."], "measured": [{"quantity": "enthalpy of formation", "value": -1.015, "conditions": "give or take 0.025, by direct synthesis calorimetry, taken here to be of the form with space group Fd-3m", "source": "Guo and Kleppa, Metallurgical and Materials Transactions B, 1995"}, {"quantity": "cohesive energy", "value": 6.05, "conditions": "as an enthalpy, which we made from the first enthalpy of formation above and the elements' measured enthalpies of atomisation at 298 K", "source": "for the elements, Li, A Compendium of Geochemistry, 2000, Table I-2, mostly from the NBS tables of 1982", "remark": "Vibrations, and the free atoms' spin–orbit coupling, usually put such a value below the cohesive energy that is calculated without them, most of all with light or with heavy elements."}], "calculated": {"learned potentials": [{"method": "MACE-MPA-0 (a learned potential that was trained on PBE), at its own relaxed structure and not DFT's", "program": "UPET 0.3.1; MACE 0.3.16; ASE 3.30", "values": {"formation energy": -1.056}, "minus_measured": {"formation energy": -0.041}, "vCPU_hours": 0.23, "longest_run": "The learned potentials MACE-MPA-0, PET-MAD, PET-OMat and PET-OMATPES, relaxation in each (1 atom): 28 s on 4 vCPUs (AMD EPYC)", "time_is_shared_with": ["PET-OMat"]}, {"method": "PET-OMat (a learned potential that was trained on PBE), at its own relaxed structure and not DFT's", "program": "UPET 0.3.1; MACE 0.3.16; ASE 3.30", "values": {"formation energy": -1.049}, "minus_measured": {"formation energy": -0.034}, "vCPU_hours": 0.23, "longest_run": "The learned potentials MACE-MPA-0, PET-MAD, PET-OMat and PET-OMATPES, relaxation in each (1 atom): 28 s on 4 vCPUs (AMD EPYC)", "time_is_shared_with": ["MACE-MPA-0"]}], "the local density approximation": [{"method": "LDA", "program": "our DFT code", "notes": ["Its PAW files were made for PBE, and in tests two programs' LDA formation energies typically differed by 0.01 eV per atom, and by 0.02 in oxides."], "values": {"formation energy": -1.061}, "minus_measured": {"formation energy": -0.046}, "volume_above_measured_percent": -2.0, "vCPU_hours": 0.048, "longest_run": "Our DFT code, LDA relaxation (6 atoms, 7×7×7 k-mesh, 4 steps): 12 s on 4 vCPUs (AMD EPYC)"}], "GGAs": [{"method": "AM05", "program": "VASP 6.6.1", "values": {"formation energy": -1.032}, "minus_measured": {"formation energy": -0.017}, "volume_above_measured_percent": -0.5}, {"method": "BLYP", "program": "our DFT code", "values": {"formation energy": -1.085}, "minus_measured": {"formation energy": -0.07}, "volume_above_measured_percent": 10.5, "vCPU_hours": 0.047, "longest_run": "Our DFT code, BLYP relaxation (6 atoms, 7×7×7 k-mesh, 6 steps): 10 s on 4 vCPUs (AMD EPYC)"}, {"method": "PBE", "program": "VASP 6.6.1", "values": {"formation energy": -1.043}, "minus_measured": {"formation energy": -0.028}, "volume_above_measured_percent": 4.4}, {"method": "PBE", "program": "our DFT code", "values": {"formation energy": -1.036}, "minus_measured": {"formation energy": -0.021}, "volume_above_measured_percent": 4.4, "vCPU_hours": 0.047, "longest_run": "Our DFT code, PBE relaxation (6 atoms, 7×7×7 k-mesh, 5 steps): 10 s on 4 vCPUs (AMD EPYC)"}, {"method": "PBEsol", "program": "our DFT code", "values": {"formation energy": -1.042}, "minus_measured": {"formation energy": -0.027}, "volume_above_measured_percent": 0.1, "vCPU_hours": 0.042, "longest_run": "Our DFT code, PBEsol relaxation (6 atoms, 7×7×7 k-mesh, 5 steps): 8 s on 4 vCPUs (AMD EPYC)"}, {"method": "PBEsol", "program": "VASP 6.6.1", "values": {"formation energy": -1.051}, "minus_measured": {"formation energy": -0.036}, "volume_above_measured_percent": -0.1}, {"method": "revPBE", "program": "our DFT code", "values": {"formation energy": -1.028}, "minus_measured": {"formation energy": -0.013}, "volume_above_measured_percent": 6.0, "vCPU_hours": 0.044, "longest_run": "Our DFT code, revPBE relaxation (6 atoms, 7×7×7 k-mesh, 6 steps): 10 s on 4 vCPUs (AMD EPYC)"}, {"method": "RPBE", "program": "our DFT code", "values": {"formation energy": -1.024}, "minus_measured": {"formation energy": -0.009}, "volume_above_measured_percent": 6.6, "vCPU_hours": 0.049, "longest_run": "Our DFT code, RPBE relaxation (6 atoms, 7×7×7 k-mesh, 6 steps): 11 s on 4 vCPUs (AMD EPYC)"}], "GGAs with dispersion forces": [{"method": "BEEF-vdW", "program": "VASP 6.6.1", "values": {"formation energy": -1.03}, "minus_measured": {"formation energy": -0.015}, "volume_above_measured_percent": 6.3, "notes_on_the_results": {"notes": ["Its formation energy is from double hcp Nd (space group P6_3/mmc) and fcc Pt (space group Fm-3m, ferromagnetic in BEEF-vdW, unlike the real metal)."]}}, {"method": "optB86b-vdW", "program": "VASP 6.6.1", "values": {"formation energy": -1.068}, "minus_measured": {"formation energy": -0.053}, "volume_above_measured_percent": 2.1}, {"method": "optB88-vdW", "program": "VASP 6.6.1", "values": {"formation energy": -1.089}, "minus_measured": {"formation energy": -0.074}, "volume_above_measured_percent": 4.4}, {"method": "PBE+D3", "program": "our DFT code", "values": {"formation energy": -1.027}, "minus_measured": {"formation energy": -0.012}, "volume_above_measured_percent": 1.0, "vCPU_hours": 0.048, "longest_run": "Our DFT code, PBE+D3 relaxation (6 atoms, 7×7×7 k-mesh, 5 steps): 9 s on 4 vCPUs (AMD EPYC)"}, {"method": "rev-vdW-DF2", "program": "VASP 6.6.1", "values": {"formation energy": -1.068}, "minus_measured": {"formation energy": -0.053}, "volume_above_measured_percent": 2.4}, {"method": "revPBE+D3", "program": "our DFT code", "values": {"formation energy": -0.989}, "minus_measured": {"formation energy": 0.026}, "volume_above_measured_percent": -0.4, "vCPU_hours": 0.052, "longest_run": "Our DFT code, revPBE+D3 relaxation (6 atoms, 7×7×7 k-mesh, 5 steps): 15 s on 4 vCPUs (AMD EPYC)"}, {"method": "rVV10", "program": "VASP 6.6.1", "values": {"formation energy": -1.029}, "minus_measured": {"formation energy": -0.014}, "volume_above_measured_percent": 7.7}, {"method": "vdW-DF-cx", "program": "VASP 6.6.1", "values": {"formation energy": -1.063}, "minus_measured": {"formation energy": -0.048}, "volume_above_measured_percent": 0.6}, {"method": "vdW-DF2", "program": "VASP 6.6.1", "values": {"formation energy": -1.074}, "minus_measured": {"formation energy": -0.059}, "volume_above_measured_percent": 14.6}, {"method": "vdW-DF3-opt2", "program": "VASP 6.6.1", "values": {"formation energy": -1.071}, "minus_measured": {"formation energy": -0.056}, "volume_above_measured_percent": 2.1}, {"method": "BEEF-vdW, with its ensemble's spread", "program": "VASP 6.6.1", "relaxed_again_from": "r²SCAN", "uncertainty_of_the_calculation": {"formation energy": 0.09}, "values": {"formation energy": -1.03}, "minus_measured": {"formation energy": -0.015}}], "meta-GGAs": [{"method": "LAK", "program": "VASP 6.6.1", "values": {"formation energy": -1.087}, "minus_measured": {"formation energy": -0.072}, "volume_above_measured_percent": 6.8, "notes_on_the_results": {"notes": ["Its formation energy is from double hcp Nd (space group P6_3/mmc, with weak antiferromagnetic 5d moments in LAK) and fcc Pt (space group Fm-3m, ferromagnetic in LAK, unlike the real metal)."]}}, {"method": "MS2", "program": "VASP 6.6.1", "values": {"formation energy": -1.057}, "minus_measured": {"formation energy": -0.042}, "volume_above_measured_percent": -0.6}, {"method": "revTPSS", "program": "VASP 6.6.1", "notes": ["In our tests this functional took one or more elements, which it isn't run on, to energies that seem too low by over 0.1 eV per atom. A compound could do the same."], "values": {"formation energy": -1.015}, "minus_measured": {"formation energy": 0.0}, "volume_above_measured_percent": 0.2}, {"method": "r²SCAN", "program": "our DFT code", "values": {"formation energy": -1.138}, "minus_measured": {"formation energy": -0.123}, "volume_above_measured_percent": 2.5}, {"method": "r²SCAN", "program": "VASP 6.6.1", "values": {"formation energy": -1.145}, "minus_measured": {"formation energy": -0.13}, "volume_above_measured_percent": 2.3}, {"method": "r²SCAN+D3", "program": "our DFT code", "values": {"formation energy": -1.137}, "minus_measured": {"formation energy": -0.122}, "volume_above_measured_percent": 0.9, "vCPU_hours": 0.064, "longest_run": "Our DFT code, r²SCAN+D3 single point (6 atoms, 9×9×9 k-mesh): 10 s on 4 vCPUs (AMD EPYC)"}, {"method": "r²SCAN+D4", "program": "our DFT code", "values": {"formation energy": -1.133}, "minus_measured": {"formation energy": -0.118}, "volume_above_measured_percent": 1.6, "vCPU_hours": 0.064, "longest_run": "Our DFT code, r²SCAN+D4 relaxation (6 atoms, 7×7×7 k-mesh, 5 steps): 12 s on 4 vCPUs (AMD EPYC)"}, {"method": "r²SCAN+rVV10", "program": "our DFT code", "values": {"formation energy": -1.134}, "minus_measured": {"formation energy": -0.119}, "volume_above_measured_percent": 1.1}, {"method": "r²SCAN-L", "program": "VASP 6.6.1", "notes": ["In our tests this functional took one or more elements, which it isn't run on, to energies that seem too low by over 0.1 eV per atom. A compound could do the same."], "values": {"formation energy": -1.073}, "minus_measured": {"formation energy": -0.058}, "volume_above_measured_percent": 4.6}, {"method": "SCAN", "program": "VASP 6.6.1", "values": {"formation energy": -1.264}, "minus_measured": {"formation energy": -0.249}, "volume_above_measured_percent": -0.4, "notes_on_the_results": {"notes": ["Its formation energy is from double hcp Nd (space group P6_3/mmc) and fcc Pt (space group Fm-3m, ferromagnetic in SCAN, unlike the real metal)."]}}, {"method": "r²SCAN+rVV10, corrected for spin–orbit coupling", "program": "our DFT code", "structure_from": "r²SCAN+rVV10", "spin_orbit_shift_from": {"formation energy": "r²SCAN+SOC in VASP"}, "values": {"formation energy": -1.106}, "minus_measured": {"formation energy": -0.091}}, {"method": "r²SCAN, corrected for spin–orbit coupling", "program": "our DFT code", "structure_from": "r²SCAN", "spin_orbit_shift_from": {"formation energy": "r²SCAN+SOC in VASP"}, "values": {"formation energy": -1.11}, "minus_measured": {"formation energy": -0.095}}], "hybrid functionals": [{"method": "B3LYP", "program": "our DFT code", "values": {"formation energy": -1.217}, "minus_measured": {"formation energy": -0.202}, "volume_above_measured_percent": 7.2, "vCPU_hours": 1.2, "longest_run": "Our DFT code, B3LYP relaxation (6 atoms, 5×5×5 k-mesh, 5 steps): 2.6 min on 16 vCPUs (AMD EPYC)", "notes_on_the_results": {"notes": ["Its formation energy is from double hcp Nd (space group P6_3/mmc) and fcc Pt (space group Fm-3m, ferromagnetic in the lowest state that our search found in B3LYP, unlike the real metal)."]}}, {"method": "HSE06", "program": "our DFT code", "values": {"formation energy": -1.171}, "minus_measured": {"formation energy": -0.156}, "volume_above_measured_percent": 1.7, "vCPU_hours": 1.9, "longest_run": "Our DFT code, HSE06 relaxation (6 atoms, 5×5×5 k-mesh, 4 steps): 3.4 min on 16 vCPUs (AMD EPYC)", "notes_on_the_results": {"notes": ["Its formation energy is from double hcp Nd (space group P6_3/mmc) and fcc Pt (space group Fm-3m, ferromagnetic in the lowest state that our search found in HSE06, unlike the real metal; the moments lower it by about 40 meV per atom)."]}}, {"method": "HSE06+D3", "program": "our DFT code", "values": {"formation energy": -1.202}, "minus_measured": {"formation energy": -0.187}, "volume_above_measured_percent": -2.8, "vCPU_hours": 0.86, "longest_run": "Our DFT code, HSE06+D3 single point (6 atoms, 5×5×5 k-mesh, spin-polarised): 70 s on 16 vCPUs (AMD EPYC)", "notes_on_the_results": {"notes": ["Its formation energy is from double hcp Nd (space group P6_3/mmc) and fcc Pt (space group Fm-3m, ferromagnetic in the lowest state that our search found in HSE06+D3, unlike the real metal; the moments lower it by about 40 meV per atom)."]}}, {"method": "HSEsol", "program": "our DFT code", "values": {"formation energy": -1.184}, "minus_measured": {"formation energy": -0.169}, "volume_above_measured_percent": -0.9, "vCPU_hours": 0.91, "longest_run": "Our DFT code, HSEsol relaxation (6 atoms, 5×5×5 k-mesh, 5 steps): 92 s on 16 vCPUs (Intel Xeon)", "notes_on_the_results": {"notes": ["Its formation energy is from double hcp Nd (space group P6_3/mmc) and fcc Pt (space group Fm-3m, ferromagnetic in the lowest state that our search found in HSEsol, unlike the real metal)."]}}, {"method": "PBE0", "program": "our DFT code", "values": {"formation energy": -1.195}, "minus_measured": {"formation energy": -0.18}, "volume_above_measured_percent": 1.8, "vCPU_hours": 0.99, "longest_run": "Our DFT code, PBE0 single point (6 atoms, 5×5×5 k-mesh, spin-polarised): 84 s on 16 vCPUs (AMD EPYC)", "notes_on_the_results": {"notes": ["Its formation energy is from double hcp Nd (space group P6_3/mmc; another order or stacking of that metal may lie slightly lower) and fcc Pt (space group Fm-3m, ferromagnetic in the lowest state that our search found in PBE0, unlike the real metal)."]}}, {"method": "r²SCANh", "program": "our DFT code", "values": {"formation energy": -1.198}, "minus_measured": {"formation energy": -0.183}, "volume_above_measured_percent": 1.7, "vCPU_hours": 1.2, "longest_run": "Our DFT code, r²SCANh relaxation (6 atoms, 5×5×5 k-mesh, 4 steps): 1.9 min on 16 vCPUs (Intel Xeon)", "notes_on_the_results": {"notes": ["Its formation energy is from double hcp Nd (space group P6_3/mmc) and fcc Pt (space group Fm-3m, ferromagnetic in the lowest state that our search found in r²SCANh, unlike the real metal)."]}}, {"method": "HSE06, corrected for spin–orbit coupling", "program": "our DFT code", "structure_from": "HSE06", "spin_orbit_shift_from": {"formation energy": "r²SCAN+SOC in VASP"}, "values": {"formation energy": -1.143}, "minus_measured": {"formation energy": -0.128}, "notes_on_the_results": {"notes": ["Its formation energy is from double hcp Nd (space group P6_3/mmc) and fcc Pt (space group Fm-3m, ferromagnetic in the lowest state that our search found in HSE06, unlike the real metal; the moments lower it by about 40 meV per atom)."]}}], "the RPA": [{"method": "RPA", "program": "VASP 6.6.1", "structure_from": "r²SCAN", "uncertainty_of_the_calculation": {"formation energy": 0.14}, "notes": ["The RPA's orbitals, r²SCAN's and not PBEsol's, were chosen here partly because they matched measured energies and volumes slightly better, in tests that may have included this crystal."], "values": {"formation energy": -1.06}, "minus_measured": {"formation energy": -0.05}, "notes_on_the_results": {"notes": ["Pr to Sm are taken as trivalent, with the 4f shell frozen, and the error has a rough allowance for their atomic datasets. In our tests the RPA missed six of their compounds' measured formation enthalpies by 0.04 to 0.22 eV per atom, and r²SCAN by 0.05 to 0.14, and the two bound PrO₂, in which Pr isn't trivalent, 0.7 and 0.5 too weakly."]}}]}, "without_a_value": [{"methods": ["HSE06 in VASP"], "why": "Our set-up doesn't run it."}, {"methods": ["r²SCAN in ABINIT"], "why": "Our set-up doesn't run it."}, {"methods": ["OFR2 in VASP"], "why": "Our set-up doesn't run it."}, {"methods": ["AFQMC on cohesion, on r²SCAN in our DFT code"], "why": "Our set-up doesn't run it: AFQMC isn't set up for Nd, for want of an atomic dataset with which its Hartree–Fock and RPA parts are known to be sound."}, {"methods": ["diffusion Monte Carlo on cohesion, on r²SCAN in our DFT code"], "why": "Our set-up doesn't run it: This tool has no energy for a free atom of Nd."}]}